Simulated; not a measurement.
{"formula": "CeCu2Si2", "space_group": "I4/mmm", "property": "stiffness", "units": {"bulk modulus": "GPa"}, "notes": ["Crystals usually soften as they warm, so a modulus that is measured at room temperature tends to lie below the true one at 0 K.", "The starting structure is a measured one from the Crystallography Open Database, with 5 atoms in the primitive cell.", "Each ground state has the lowest of a few collinear magnetic orders, which needn't be the real crystal's.", "A method without structure_from relaxed the crystal itself. Its time sums all of its runs on this crystal, with any search of magnetic orders. A method with structure_from starts from that ground state, whose runs its time leaves out, and so does one with relaxed_again_from, which then relaxes the crystal by its own method. Runs on elements and free atoms, which many crystals share, are mostly left out too. Machines differ, so like runs' times can differ severalfold. K-points are counted before symmetry."], "measured": [{"quantity": "bulk modulus", "value": 112, "conditions": "give or take 5.1, at room temperature, by x-ray diffraction under pressure", "source": "Tsuduki et al., Solid State Communications, 2005"}], "calculated": {"learned potentials": [{"method": "PET-OMat, Reuss's bound at 300 K, on a structure that the potential relaxed and DFT didn't", "program": "the learned potential PET-OMat", "relaxed_again_from": "r²SCAN", "calculation": "quasi-harmonic phonons in a learned potential", "values": {"bulk modulus": 94.4}, "details": {"bulk modulus": "and 109.2 at 0 K without vibrations"}, "minus_measured": {"bulk modulus": -17.6}, "vCPU_hours": 0.056, "longest_run": "The learned potential PET-OMat, relaxation, and quasi-harmonic phonons in supercells (5-atom unit cell): 42 s on 4 vCPUs (Intel Xeon)"}], "the local density approximation": [{"method": "LDA", "program": "our DFT code", "structure_from": "LDA", "calculation": "small strains", "values": {"bulk modulus": 138}, "minus_measured": {"bulk modulus": 26}, "vCPU_hours": 0.97, "longest_run": "Our DFT code, LDA relaxation in a fixed cell for the elastic constants (5 atoms, 17×17×17 k-mesh, 5 steps): 1.7 min on 16 vCPUs (AMD EPYC)"}], "GGAs": [{"method": "AM05", "program": "VASP 6.6.1", "structure_from": "AM05", "calculation": "small strains", "values": {"bulk modulus": 129}, "minus_measured": {"bulk modulus": 17}}, {"method": "PBE", "program": "our DFT code", "structure_from": "PBE", "calculation": "small strains", "magnetic_order_of_its_ground_state": "antiferromagnetic, undecided", "values": {"bulk modulus": 114}, "minus_measured": {"bulk modulus": 2}, "vCPU_hours": 4.2, "longest_run": "Our DFT code, PBE relaxation in a fixed cell for the elastic constants (10 atoms, 2,023 k-points, spin-polarised, 5 steps): 6.6 min on 16 vCPUs (Intel Xeon)"}, {"method": "PBEsol", "program": "our DFT code", "structure_from": "PBEsol", "calculation": "small strains", "values": {"bulk modulus": 129}, "minus_measured": {"bulk modulus": 17}, "vCPU_hours": 1.1, "longest_run": "Our DFT code, PBEsol relaxation in a fixed cell for the elastic constants (5 atoms, 17×17×17 k-mesh, 5 steps): 87 s on 16 vCPUs (AMD EPYC)"}, {"method": "PBEsol, Reuss's bound at 300 K, on the crystal relaxed again in that", "program": "Our DFT code; the learned potential PET-OMat", "relaxed_again_from": "r²SCAN", "calculation": "quasi-harmonic phonons", "notes": ["Learned potentials only chose its wavevectors and screened its stability."], "values": {"bulk modulus": 121}, "details": {"bulk modulus": "and 127.1 at 0 K without vibrations"}, "minus_measured": {"bulk modulus": 9}, "vCPU_hours": 1.7, "longest_run": "Our DFT code, PBEsol relaxation (10 atoms, 240 k-points, spin-polarised, 6 steps): 1.7 min on 16 vCPUs (Intel Xeon)"}, {"method": "revPBE", "program": "our DFT code", "structure_from": "revPBE", "calculation": "small strains", "magnetic_order_of_its_ground_state": "antiferromagnetic, undecided", "values": {"bulk modulus": 107}, "minus_measured": {"bulk modulus": -5}, "vCPU_hours": 5.3, "longest_run": "Our DFT code, revPBE relaxation in a fixed cell for the elastic constants (10 atoms, 2,023 k-points, spin-polarised, 5 steps): 7.7 min on 16 vCPUs (Intel Xeon)"}, {"method": "RPBE", "program": "our DFT code", "structure_from": "RPBE", "calculation": "small strains", "magnetic_order_of_its_ground_state": "antiferromagnetic, undecided", "values": {"bulk modulus": 104}, "minus_measured": {"bulk modulus": -8}, "vCPU_hours": 4.6, "longest_run": "Our DFT code, RPBE relaxation in a fixed cell for the elastic constants (10 atoms, 2,023 k-points, spin-polarised, 5 steps): 6.4 min on 16 vCPUs (AMD EPYC)"}], "GGAs with dispersion forces": [{"method": "optB86b-vdW", "program": "VASP 6.6.1", "structure_from": "optB86b-vdW", "calculation": "small strains", "magnetic_order_of_its_ground_state": "antiferromagnetic, undecided", "values": {"bulk modulus": 119}, "minus_measured": {"bulk modulus": 7}}, {"method": "optB88-vdW", "program": "VASP 6.6.1", "structure_from": "optB88-vdW", "calculation": "small strains", "magnetic_order_of_its_ground_state": "antiferromagnetic, undecided", "values": {"bulk modulus": 110}, "minus_measured": {"bulk modulus": -2}}, {"method": "PBE+D3", "program": "our DFT code", "structure_from": "PBE+D3", "calculation": "small strains", "values": {"bulk modulus": 128}, "minus_measured": {"bulk modulus": 16}, "vCPU_hours": 0.93, "longest_run": "Our DFT code, PBE+D3 relaxation in a fixed cell for the elastic constants (5 atoms, 17×17×17 k-mesh, 5 steps): 77 s on 16 vCPUs (AMD EPYC)"}, {"method": "rev-vdW-DF2", "program": "VASP 6.6.1", "structure_from": "rev-vdW-DF2", "calculation": "small strains", "magnetic_order_of_its_ground_state": "antiferromagnetic, undecided", "values": {"bulk modulus": 117}, "minus_measured": {"bulk modulus": 5}}, {"method": "revPBE+D3", "program": "our DFT code", "structure_from": "revPBE+D3", "calculation": "small strains", "values": {"bulk modulus": 134}, "minus_measured": {"bulk modulus": 22}, "vCPU_hours": 1.0, "longest_run": "Our DFT code, revPBE+D3 relaxation in a fixed cell for the elastic constants (5 atoms, 17×17×17 k-mesh, 3 steps): 78 s on 16 vCPUs (Intel Xeon)"}, {"method": "rVV10", "program": "VASP 6.6.1", "structure_from": "rVV10", "calculation": "small strains", "values": {"bulk modulus": 111}, "minus_measured": {"bulk modulus": -1}}, {"method": "vdW-DF-cx", "program": "VASP 6.6.1", "structure_from": "vdW-DF-cx", "calculation": "small strains", "values": {"bulk modulus": 125}, "minus_measured": {"bulk modulus": 13}}, {"method": "vdW-DF3-opt2", "program": "VASP 6.6.1", "structure_from": "vdW-DF3-opt2", "calculation": "small strains", "magnetic_order_of_its_ground_state": "antiferromagnetic, undecided", "values": {"bulk modulus": 119}, "minus_measured": {"bulk modulus": 7}}], "meta-GGAs": [{"method": "OFR2", "program": "VASP 6.6.1", "structure_from": "OFR2", "calculation": "small strains", "values": {"bulk modulus": 124}, "minus_measured": {"bulk modulus": 12}}, {"method": "revTPSS", "program": "VASP 6.6.1", "structure_from": "revTPSS", "calculation": "small strains", "values": {"bulk modulus": 132}, "minus_measured": {"bulk modulus": 20}}, {"method": "r²SCAN", "program": "our DFT code", "structure_from": "r²SCAN", "calculation": "small strains", "magnetic_order_of_its_ground_state": "antiferromagnetic", "values": {"bulk modulus": 113}, "minus_measured": {"bulk modulus": 1}, "vCPU_hours": 45, "longest_run": "Our DFT code, r²SCAN relaxation in a fixed cell for the elastic constants (10 atoms, 13×13×13 k-mesh, spin-polarised, 4 steps): 37 min on 16 vCPUs (Intel Xeon)"}, {"method": "r²SCAN+D3", "program": "our DFT code", "structure_from": "r²SCAN+D3", "calculation": "small strains", "magnetic_order_of_its_ground_state": "antiferromagnetic", "values": {"bulk modulus": 119}, "minus_measured": {"bulk modulus": 7}, "vCPU_hours": 34, "longest_run": "Our DFT code, r²SCAN+D3 relaxation in a fixed cell for the elastic constants (10 atoms, 13×13×13 k-mesh, spin-polarised, 4 steps): 23 min on 16 vCPUs (AMD EPYC)"}, {"method": "r²SCAN+D4", "program": "our DFT code", "structure_from": "r²SCAN+D4", "calculation": "small strains", "magnetic_order_of_its_ground_state": "antiferromagnetic", "values": {"bulk modulus": 117}, "minus_measured": {"bulk modulus": 5}, "vCPU_hours": 39, "longest_run": "Our DFT code, r²SCAN+D4 relaxation in a fixed cell for the elastic constants (10 atoms, 13×13×13 k-mesh, spin-polarised, 5 steps): 28 min on 16 vCPUs (AMD EPYC)"}, {"method": "r²SCAN+rVV10", "program": "our DFT code", "structure_from": "r²SCAN+rVV10", "calculation": "small strains", "magnetic_order_of_its_ground_state": "antiferromagnetic", "values": {"bulk modulus": 117}, "minus_measured": {"bulk modulus": 5}, "vCPU_hours": 19, "longest_run": "Our DFT code, r²SCAN+rVV10 relaxation in a fixed cell for the elastic constants (10 atoms, 13×13×13 k-mesh, spin-polarised, 4 steps): 14 min on 16 vCPUs (AMD EPYC)"}, {"method": "r²SCAN, Reuss's bound at 300 K", "program": "Our DFT code; the learned potential PET-OMat", "structure_from": "r²SCAN", "calculation": "quasi-harmonic phonons", "magnetic_order_of_its_ground_state": "antiferromagnetic", "notes": ["Learned potentials only chose its wavevectors and screened its stability."], "values": {"bulk modulus": 108}, "details": {"bulk modulus": "and 112.9 at 0 K without vibrations"}, "minus_measured": {"bulk modulus": -4}, "vCPU_hours": 91, "longest_run": "Our DFT code, r²SCAN single point (20 atoms, 96 k-points, spin-polarised): 25 min on 16 vCPUs (AMD EPYC)"}], "hybrid functionals": [{"method": "HSE06", "program": "our DFT code", "structure_from": "HSE06", "calculation": "small strains in HSE06", "magnetic_order_of_its_ground_state": "antiferromagnetic, undecided", "caution": "Some of these results are doubtful; see the notes after them.", "values": {"bulk modulus": 109}, "minus_measured": {"bulk modulus": -3}, "vCPU_hours": 183, "longest_run": "Our DFT code, r²SCAN relaxation in a fixed cell for the elastic constants (10 atoms, 13×13×13 k-mesh, spin-polarised, 5 steps): 46 min on 16 vCPUs (AMD EPYC)", "notes_on_the_results": {"notes": ["Our DFT code strained the relaxed crystal in HSE06. Its largest moment is 0.97 μB. Its stresses are corrected for a coarse k-mesh by runs of r²SCAN.", "r²SCAN has next to no gap there, so that correction is rough.", "With 100 k-points on the coarse mesh in place of 72, the bulk and shear moduli are 109 and 80.5 GPa, and single strains' stiffnesses move by up to 9%."]}}]}, "without_a_value": [{"methods": ["AFQMC on the volume, on r²SCAN in our DFT code"], "why": "Our set-up doesn't run it: As it's set up here, AFQMC walks closed shells at one k-point, so it takes only an insulator without moments, and this crystal isn't one."}, {"methods": ["small strains, on BLYP in our DFT code"], "why": "It ran, and gave no value of this that we count. Its report says: Stiffness: no reliable result. A strained cell lies 2.8 meV per atom higher than it would if its stress were linear in the strain, so the stresses give no reliable elastic constants. That can happen where a strain lets an open shell's orbitals or spins settle into another state, or where the crystal is near an instability."}, {"methods": ["small strains, on BEEF-vdW in VASP", "small strains, on vdW-DF2 in VASP", "small strains, on r²SCAN in VASP"], "why": "It ran, and gave no value of this that we count. Its report says: Stiffness: no result. A strained cell's calculation didn't finish."}, {"methods": ["small strains, on LAK in VASP", "small strains, on SCAN in VASP", "small strains, on MS2 in VASP"], "why": "Our set-up doesn't run it: It has no ground state to start from. The electrons settled in another state when the bands were calculated."}, {"methods": ["small strains in HSE06, on HSE06+D3 in our DFT code"], "why": "It ran, and gave no value of this that we count. Its report says: There are no reliable elastic constants in HSE06+D3. The change in r²SCAN's energies between the two k-meshes doesn't fit a stress that is linear in the strain, so it can't correct for the coarse k-mesh."}, {"methods": ["small strains in a hybrid, on HSEsol in our DFT code"], "why": "It ran, and gave no value of this that we count. Its report says: There are no reliable elastic constants in HSEsol. The change in r²SCAN's energies between the two k-meshes doesn't fit a stress that is linear in the strain, so it can't correct for the coarse k-mesh."}, {"methods": ["small strains in a hybrid, on PBE0 in our DFT code", "small strains in a hybrid, on B3LYP in our DFT code", "small strains in a hybrid, on r²SCANh in our DFT code", "small strains in a hybrid, on r²SCAN0 in our DFT code"], "why": "It gave no result. The electrons did not reach self-consistency."}, {"methods": ["quasi-harmonic phonons in a learned potential (potential: PET-MAD), on r²SCAN in our DFT code"]}, {"methods": ["quasi-harmonic phonons in a learned potential (potential: PET-OMAD), on r²SCAN in our DFT code"]}, {"methods": ["the RPA on the bulk modulus, on r²SCAN in our DFT code"], "why": "Our set-up doesn't run it: As it's set up here, it takes no magnet with little or no gap. In our tests two programs' moduli differed by 10% for Ni and for FePt, and by 20% for Fe. That goes by its ground state in r²SCAN, and not by the real crystal."}]}